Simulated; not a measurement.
{"formula": "SrO", "space_group": "Fm-3m", "property": "heat capacity and entropy", "units": {"heat capacity": "J/(K·mol of atoms)", "standard entropy": "J/(K·mol of atoms)"}, "notes": ["A measured heat capacity is at constant pressure, and so tends to lie above one at constant volume. It also includes any share of the spins and of the conduction electrons.", "A measured entropy includes any share of the spins and of the conduction electrons, and what expansion adds, which a value at a fixed volume leaves out.", "The starting structure is a measured one from the Crystallography Open Database, with 2 atoms in the primitive cell.", "A method without structure_from relaxed the crystal itself. Its time sums all of its runs on this crystal, with any search of magnetic orders. A method with structure_from starts from that ground state, whose runs its time leaves out, and so does one with relaxed_again_from, which then relaxes the crystal by its own method. Runs on elements and free atoms, which many crystals share, are mostly left out too. Machines differ, so like runs' times can differ severalfold. K-points are counted before symmetry."], "measured": [{"quantity": "heat capacity", "value": 22.7, "conditions": "at 300 K", "source": "quoted by Nath et al., arXiv:1603.06924, 2016"}, {"quantity": "standard entropy", "value": 27.75, "conditions": "at 298 K", "source": "assessed by Robie and Hemingway, U.S. Geological Survey Bulletin 2131, 1995"}], "calculated": {"learned potentials": [{"method": "PET-MAD", "program": "the learned potential PET-MAD", "relaxed_again_from": "r²SCAN", "calculation": "harmonic phonons in a learned potential", "qualified_as": {"heat capacity": "harmonic, at constant volume, on a structure that the potential relaxed and DFT didn't, at 298 K", "standard entropy": "harmonic, on a structure that the potential relaxed and DFT didn't, at 298 K"}, "values": {"heat capacity": 22.4, "standard entropy": 27.6}, "minus_measured": {"heat capacity": -0.3, "standard entropy": -0.1}, "vCPU_hours": 0.022, "longest_run": "phonopy, phonon spectrum and thermal properties from given force constants (2 atoms): 2 s on 4 vCPUs (AMD EPYC)"}, {"method": "PET-MAD, quasi-harmonic to first order, at constant pressure, on a structure that the potential relaxed and DFT didn't, at 300 K", "program": "the learned potential PET-MAD", "relaxed_again_from": "r²SCAN", "calculation": "quasi-harmonic phonons in a learned potential", "values": {"heat capacity": 22.9}, "minus_measured": {"heat capacity": 0.2}, "vCPU_hours": 0.052, "longest_run": "The learned potential PET-MAD, relaxation, and quasi-harmonic phonons in supercells (2-atom unit cell): 33 s on 4 vCPUs (AMD EPYC)"}, {"method": "PET-OMAD", "program": "the learned potential PET-OMAD", "relaxed_again_from": "r²SCAN", "calculation": "harmonic phonons in a learned potential", "qualified_as": {"heat capacity": "harmonic, at constant volume, on a structure that the potential relaxed and DFT didn't, at 298 K", "standard entropy": "harmonic, on a structure that the potential relaxed and DFT didn't, at 298 K"}, "values": {"heat capacity": 22.6, "standard entropy": 28.4}, "minus_measured": {"heat capacity": -0.1, "standard entropy": 0.6}, "vCPU_hours": 0.026, "longest_run": "phonopy, phonon spectrum and thermal properties from given force constants (2 atoms): 2 s on 4 vCPUs (AMD EPYC)"}, {"method": "PET-OMAD, quasi-harmonic to first order, at constant pressure, on a structure that the potential relaxed and DFT didn't, at 300 K", "program": "the learned potential PET-OMAD", "relaxed_again_from": "r²SCAN", "calculation": "quasi-harmonic phonons in a learned potential", "values": {"heat capacity": 23.0}, "minus_measured": {"heat capacity": 0.3}, "vCPU_hours": 0.036, "longest_run": "The learned potential PET-OMAD, relaxation, and quasi-harmonic phonons in supercells (2-atom unit cell): 26 s on 4 vCPUs (AMD EPYC)"}, {"method": "PET-OMat", "program": "the learned potential PET-OMat", "relaxed_again_from": "r²SCAN", "calculation": "harmonic phonons in a learned potential", "qualified_as": {"heat capacity": "harmonic, at constant volume, on a structure that the potential relaxed and DFT didn't, at 298 K", "standard entropy": "harmonic, on a structure that the potential relaxed and DFT didn't, at 298 K"}, "values": {"heat capacity": 22.6, "standard entropy": 28.4}, "minus_measured": {"heat capacity": -0.1, "standard entropy": 0.6}, "vCPU_hours": 0.016, "longest_run": "phonopy, phonon spectrum and thermal properties from given force constants (2 atoms): 2 s on 4 vCPUs (AMD EPYC)"}, {"method": "PET-OMat, quasi-harmonic to first order, at constant pressure, on a structure that the potential relaxed and DFT didn't, at 300 K", "program": "the learned potential PET-OMat", "relaxed_again_from": "r²SCAN", "calculation": "quasi-harmonic phonons in a learned potential", "values": {"heat capacity": 23.2}, "minus_measured": {"heat capacity": 0.5}, "vCPU_hours": 0.039, "longest_run": "The learned potential PET-OMat, relaxation, and quasi-harmonic phonons in supercells (2-atom unit cell): 25 s on 4 vCPUs (AMD EPYC)"}], "GGAs": [{"method": "PBEsol, quasi-harmonic to first order, at constant pressure, with the electrons' part, if any, at 300 K, on the crystal relaxed again in that", "program": "The DFT code; the learned potential PET-OMAD; the learned potential PET-MAD; the learned potential PET-OMat", "relaxed_again_from": "r²SCAN", "calculation": "quasi-harmonic phonons", "notes": ["Learned potentials only chose its wavevectors and screened its stability."], "values": {"heat capacity": 23.0}, "minus_measured": {"heat capacity": 0.3}, "vCPU_hours": 0.21, "longest_run": "PBEsol single point (8 atoms, 120 k-points): 11 s on 4 vCPUs (Intel Xeon)"}], "meta-GGAs": [{"method": "r²SCAN, quasi-harmonic to first order, at constant pressure, with the electrons' part, if any, at 300 K", "program": "The DFT code; the learned potential PET-OMAD; the learned potential PET-MAD; the learned potential PET-OMat", "structure_from": "r²SCAN", "calculation": "quasi-harmonic phonons", "notes": ["Learned potentials only chose its wavevectors and screened its stability."], "values": {"heat capacity": 22.8}, "minus_measured": {"heat capacity": 0.1}, "vCPU_hours": 0.27, "longest_run": "r²SCAN single point (8 atoms, 80 k-points): 16 s on 4 vCPUs (Intel Xeon)"}]}}